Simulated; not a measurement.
{"formula": "SmS", "space_group": "Fm-3m", "property": "cell", "units": {"volume": "Å³ per atom", "a": "Å"}, "notes": ["The measured volume is a single paper's, mostly at room temperature, and other papers' can differ from it by 1 or 2%.", "A calculated cell leaves out zero-point and thermal expansion, unless its method names them.", "The starting structure is a measured one from the Crystallography Open Database, with 2 atoms in the primitive cell.", "Its ground states have the 4f electrons of Sm in the valence, without multiplets, so a moment is a spin moment alone. The real Sm²⁺ ion has no moment in its ground state, since its orbital moment cancels its spin. So the magnetic order here isn't real, though in our tests with r²SCAN+U it moved the gap by 0.5 eV.", "The ground states with a U are in r²SCAN+U (U = 5 eV on Sm).", "Each ground state has the lowest of a few collinear magnetic orders, which needn't be the real crystal's.", "A method without structure_from relaxed the crystal itself. Its time sums all of its runs on this crystal, with any search of magnetic orders. A method with structure_from starts from that ground state, whose runs its time leaves out, and so does one with relaxed_again_from, which then relaxes the crystal by its own method. Runs on elements and free atoms, which many crystals share, are mostly left out too. Machines differ, so like runs' times can differ severalfold. K-points are counted before symmetry."], "notes_on_several_methods": [{"methods": ["LDA", "BLYP", "PBE", "PBEsol", "revPBE", "RPBE", "r²SCAN", "r²SCAN+rVV10"], "note": "The ground state's runs didn't search the filling of the open d or f shell, so a state of lower energy, perhaps with a gap, may have been missed."}], "measured": [{"quantity": "volume", "value": 26.6, "conditions": "at an unlisted temperature", "source": "Wyckoff, Crystal Structures, volume 1, 1963; COD 9008719"}, {"quantity": "a", "value": 5.97, "conditions": "at an unlisted temperature", "source": "Wyckoff, Crystal Structures, volume 1, 1963; COD 9008719"}], "calculated": {"the local density approximation": [{"method": "LDA", "program": "dft", "values": {"volume": 22.27, "a": 5.627}, "minus_measured": {"volume": -4.33, "a": -0.343}, "volume_above_measured_percent": -16.3, "magnetic_order": "ferromagnetic", "vCPU_hours": 2.9, "longest_run": "LDA relaxation (8 atoms, 1,728 k-points, spin-polarised, 4 steps): 2.2 min on 16 vCPUs (Intel Xeon)"}], "GGAs": [{"method": "BLYP", "program": "dft", "values": {"volume": 26.39, "a": 5.954}, "minus_measured": {"volume": -0.21, "a": -0.016}, "volume_above_measured_percent": -0.8, "magnetic_order": "ferromagnetic", "vCPU_hours": 0.94, "longest_run": "BLYP relaxation (4 atoms, 1,936 k-points, spin-polarised, 4 steps): 2.1 min on 16 vCPUs (Intel Xeon)"}, {"method": "PBE", "program": "dft", "values": {"volume": 24.54, "a": 5.812}, "minus_measured": {"volume": -2.06, "a": -0.158}, "volume_above_measured_percent": -7.7, "magnetic_order": "ferromagnetic", "vCPU_hours": 0.85, "longest_run": "PBE relaxation (8 atoms, 256 k-points, spin-polarised, 5 steps): 97 s on 16 vCPUs (Intel Xeon)"}, {"method": "PBEsol", "program": "dft", "values": {"volume": 23.07, "a": 5.694}, "minus_measured": {"volume": -3.53, "a": -0.276}, "volume_above_measured_percent": -13.3, "magnetic_order": "ferromagnetic", "vCPU_hours": 2.6, "longest_run": "PBEsol relaxation (2 atoms, 6,912 k-points, spin-polarised, 4 steps): 1.8 min on 4 vCPUs (Intel Xeon)"}, {"method": "revPBE", "program": "dft", "values": {"volume": 25.41, "a": 5.88}, "minus_measured": {"volume": -1.19, "a": -0.09}, "volume_above_measured_percent": -4.5, "magnetic_order": "ferromagnetic, undecided", "vCPU_hours": 1.3, "longest_run": "revPBE single point (8 atoms, 1,024 k-points, spin-polarised): 91 s on 16 vCPUs (Intel Xeon)"}, {"method": "RPBE", "program": "dft", "values": {"volume": 25.73, "a": 5.904}, "minus_measured": {"volume": -0.87, "a": -0.066}, "volume_above_measured_percent": -3.3, "magnetic_order": "ferromagnetic, undecided", "vCPU_hours": 0.96, "longest_run": "RPBE relaxation (4 atoms, 392 k-points, spin-polarised, 4 steps): 52 s on 4 vCPUs (Intel Xeon)"}], "meta-GGAs": [{"method": "r²SCAN", "program": "dft", "values": {"volume": 24.93, "a": 5.842}, "minus_measured": {"volume": -1.67, "a": -0.128}, "volume_above_measured_percent": -6.3, "magnetic_order": "ferromagnetic", "vCPU_hours": 1.0, "longest_run": "r²SCAN relaxation (2 atoms, 13×13×13 k-mesh, spin-polarised, 7 steps): 1.7 min on 4 vCPUs (Intel Xeon)"}, {"method": "r²SCAN+rVV10", "program": "dft", "values": {"volume": 24.44, "a": 5.804}, "minus_measured": {"volume": -2.16, "a": -0.166}, "volume_above_measured_percent": -8.1, "magnetic_order": "ferromagnetic", "vCPU_hours": 3.6, "longest_run": "r²SCAN+rVV10 relaxation (8 atoms, 1,024 k-points, spin-polarised, 4 steps): 3.1 min on 16 vCPUs (Intel Xeon)"}], "functionals with a Hubbard U": [{"method": "r²SCAN+U", "program": "dft", "values": {"volume": 27.0, "a": 6}, "minus_measured": {"volume": 0.4, "a": 0.03}, "volume_above_measured_percent": 1.5, "magnetic_order": "ferromagnetic", "vCPU_hours": 5.3, "longest_run": "r²SCAN+U relaxation (8 atoms, 216 k-points, spin-polarised, 5 steps): 6.3 min on 16 vCPUs (Intel Xeon)"}], "hybrid functionals": [{"method": "B3LYP", "program": "dft", "values": {"volume": 27.97, "a": 6.071}, "minus_measured": {"volume": 1.37, "a": 0.101}, "volume_above_measured_percent": 5.1, "magnetic_order": "ferromagnetic", "vCPU_hours": 19, "longest_run": "B3LYP single point (4 atoms, 500 k-points, spin-polarised): 23 min on 16 vCPUs (Intel Xeon)"}, {"method": "HSE06", "program": "dft", "values": {"volume": 26.77, "a": 5.983}, "minus_measured": {"volume": 0.17, "a": 0.013}, "volume_above_measured_percent": 0.6, "magnetic_order": "ferromagnetic, undecided", "vCPU_hours": 15, "longest_run": "HSE06 single point (4 atoms, 500 k-points, spin-polarised): 18 min on 16 vCPUs (Intel Xeon)"}, {"method": "HSEsol", "program": "dft", "values": {"volume": 25.64, "a": 5.898}, "minus_measured": {"volume": -0.96, "a": -0.072}, "volume_above_measured_percent": -3.6, "magnetic_order": "ferromagnetic, undecided", "vCPU_hours": 12, "longest_run": "HSEsol single point (4 atoms, 500 k-points, spin-polarised): 19 min on 16 vCPUs (Intel Xeon)"}, {"method": "PBE0", "program": "dft", "values": {"volume": 26.8, "a": 5.985}, "minus_measured": {"volume": 0.2, "a": 0.015}, "volume_above_measured_percent": 0.8, "magnetic_order": "ferromagnetic", "vCPU_hours": 15, "longest_run": "PBE0 single point (4 atoms, 500 k-points, spin-polarised): 17 min on 16 vCPUs (Intel Xeon)"}, {"method": "r²SCAN0", "program": "dft", "values": {"volume": 26.97, "a": 5.998}, "minus_measured": {"volume": 0.37, "a": 0.028}, "volume_above_measured_percent": 1.4, "magnetic_order": "ferromagnetic", "vCPU_hours": 16, "longest_run": "r²SCAN0 single point (4 atoms, 500 k-points, spin-polarised): 16 min on 16 vCPUs (Intel Xeon)"}, {"method": "r²SCANh", "program": "dft", "values": {"volume": 25.86, "a": 5.914}, "minus_measured": {"volume": -0.74, "a": -0.056}, "volume_above_measured_percent": -2.8, "magnetic_order": "ferromagnetic, undecided", "vCPU_hours": 11, "longest_run": "r²SCANh relaxation (4 atoms, 500 k-points, spin-polarised, 4 steps): 9.3 min on 16 vCPUs (Intel Xeon)"}]}}